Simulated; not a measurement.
{"formula": "ScCo2", "space_group": "Fd-3m", "property": "formation and cohesive energy", "units": {"formation energy": "eV per atom", "cohesive energy": "eV per atom"}, "notes": ["A measured enthalpy of formation is usually for about 298 K, and from the elements in their standard states. It includes zero-point motion and the heat that the compound and its elements take up from 0 K, which a calculated formation energy leaves out.", "The measured volume is a single paper's, mostly at room temperature, and other papers' can differ from it by 1 or 2%.", "The starting structure is a measured one from the Crystallography Open Database, with 6 atoms in the primitive cell.", "Each ground state has the lowest of a few collinear magnetic orders, which needn't be the real crystal's.", "A method without structure_from relaxed the crystal itself. Its time sums all of its runs on this crystal, with any search of magnetic orders. A method with structure_from starts from that ground state, whose runs its time leaves out, and so does one with relaxed_again_from, which then relaxes the crystal by its own method. Runs on elements and free atoms, which many crystals share, are mostly left out too. Machines differ, so like runs' times can differ severalfold. K-points are counted before symmetry."], "measured": [{"quantity": "enthalpy of formation", "value": -0.337, "conditions": "give or take 0.022, by direct synthesis calorimetry, taken here to be of the form with space group Fd-3m", "source": "Selhaoui and Kleppa, Journal of Alloys and Compounds, 1993"}, {"quantity": "cohesive energy", "value": 4.6, "conditions": "as an enthalpy, which we made from the first enthalpy of formation above and the elements' measured enthalpies of atomisation at 298 K", "source": "for the elements, McBride et al., NASA Glenn Coefficients for Calculating Thermodynamic Properties of Individual Species, 2002", "remark": "Vibrations, and the free atoms' spin–orbit coupling, usually put such a value below the cohesive energy that is calculated without them, most of all with light or with heavy elements."}], "calculated": {"learned potentials": [{"method": "MACE-MPA-0 (a learned potential that was trained on PBE), at its own relaxed structure and not DFT's", "program": "UPET 0.3.1; MACE 0.3.16; ASE 3.30", "values": {"formation energy": -0.353}, "minus_measured": {"formation energy": -0.016}, "vCPU_hours": 0.4, "longest_run": "The learned potentials MACE-MPA-0, PET-MAD, PET-OMat and PET-OMATPES, relaxation in each (36 atoms): 51 s on 4 vCPUs (AMD EPYC)", "time_is_shared_with": ["PET-OMATPES", "PET-OMat"]}, {"method": "PET-OMat (a learned potential that was trained on PBE), at its own relaxed structure and not DFT's", "program": "UPET 0.3.1; MACE 0.3.16; ASE 3.30", "values": {"formation energy": -0.352}, "minus_measured": {"formation energy": -0.015}, "vCPU_hours": 0.4, "longest_run": "The learned potentials MACE-MPA-0, PET-MAD, PET-OMat and PET-OMATPES, relaxation in each (36 atoms): 51 s on 4 vCPUs (AMD EPYC)", "time_is_shared_with": ["PET-OMATPES", "MACE-MPA-0"]}, {"method": "PET-OMATPES (a learned potential that was trained on r²SCAN), at its own relaxed structure and not DFT's", "program": "UPET 0.3.1; MACE 0.3.16; ASE 3.30", "notes": ["In our tests against r²SCAN, PET-OMATPES's formation energies were typically 0.1 eV too low for each Co (with a scatter of 0.1)."], "values": {"formation energy": -0.281}, "minus_measured": {"formation energy": 0.056}, "vCPU_hours": 0.4, "longest_run": "The learned potentials MACE-MPA-0, PET-MAD, PET-OMat and PET-OMATPES, relaxation in each (36 atoms): 51 s on 4 vCPUs (AMD EPYC)", "time_is_shared_with": ["PET-OMat", "MACE-MPA-0"]}], "the local density approximation": [{"method": "LDA", "program": "our DFT code", "notes": ["Its PAW files were made for PBE, and in tests two programs' LDA formation energies typically differed by 0.01 eV per atom, and by 0.02 in oxides."], "values": {"formation energy": -0.437}, "minus_measured": {"formation energy": -0.1}, "volume_above_measured_percent": -9.4, "magnetic_order": "none", "vCPU_hours": 0.1, "longest_run": "Our DFT code, LDA single point (12 atoms, 256 k-points, spin-polarised, light settings): 21 s on 4 vCPUs (Intel Xeon)"}], "GGAs": [{"method": "AM05", "program": "VASP 6.6.1", "values": {"formation energy": -0.351}, "minus_measured": {"formation energy": -0.014}, "volume_above_measured_percent": -6.6, "magnetic_order": "none"}, {"method": "BLYP", "program": "our DFT code", "values": {"formation energy": -0.404}, "minus_measured": {"formation energy": -0.067}, "volume_above_measured_percent": 3.5, "magnetic_order": "ferromagnetic", "vCPU_hours": 0.21, "longest_run": "Our DFT code, BLYP single point (12 atoms, 256 k-points, spin-polarised, light settings): 25 s on 4 vCPUs (Intel Xeon)"}, {"method": "PBE", "program": "VASP 6.6.1", "values": {"formation energy": -0.357}, "minus_measured": {"formation energy": -0.02}, "volume_above_measured_percent": 0.3, "magnetic_order": "ferromagnetic"}, {"method": "PBE", "program": "our DFT code", "values": {"formation energy": -0.355}, "minus_measured": {"formation energy": -0.018}, "volume_above_measured_percent": 0.2, "magnetic_order": "ferromagnetic", "vCPU_hours": 0.39, "longest_run": "Our DFT code, PBE single point (6 atoms, 7×7×7 k-mesh, spin-polarised, light settings): 32 s on 16 vCPUs (Intel Xeon)"}, {"method": "PBEsol", "program": "our DFT code", "values": {"formation energy": -0.37}, "minus_measured": {"formation energy": -0.033}, "volume_above_measured_percent": -6.3, "magnetic_order": "none, undecided", "vCPU_hours": 0.38, "longest_run": "Our DFT code, PBEsol single point (6 atoms, 432 k-points, spin-polarised, light settings): 34 s on 4 vCPUs (Intel Xeon)"}, {"method": "PBEsol", "program": "VASP 6.6.1", "values": {"formation energy": -0.373}, "minus_measured": {"formation energy": -0.036}, "volume_above_measured_percent": -6.2, "magnetic_order": "none, undecided"}, {"method": "revPBE", "program": "our DFT code", "values": {"formation energy": -0.337}, "minus_measured": {"formation energy": 0.0}, "volume_above_measured_percent": 2.6, "magnetic_order": "ferromagnetic", "vCPU_hours": 0.32, "longest_run": "Our DFT code, revPBE single point (12 atoms, 256 k-points, spin-polarised, light settings): 25 s on 4 vCPUs (Intel Xeon)", "notes_on_the_results": {"notes": ["Its formation energy is from hcp Sc (space group P6_3/mmc, ferromagnetic in revPBE, unlike the real metal) and ferromagnetic hcp Co (space group P6_3/mmc)."]}}, {"method": "RPBE", "program": "our DFT code", "values": {"formation energy": -0.33}, "minus_measured": {"formation energy": 0.007}, "volume_above_measured_percent": 3.5, "magnetic_order": "ferromagnetic", "vCPU_hours": 0.36, "longest_run": "Our DFT code, RPBE single point (6 atoms, 7×7×7 k-mesh, spin-polarised, light settings): 29 s on 4 vCPUs (Intel Xeon)", "notes_on_the_results": {"notes": ["Its formation energy is from hcp Sc (space group P6_3/mmc, ferromagnetic in RPBE, unlike the real metal) and ferromagnetic hcp Co (space group P6_3/mmc)."]}}], "GGAs with dispersion forces": [{"method": "BEEF-vdW", "program": "VASP 6.6.1", "values": {"formation energy": -0.338}, "minus_measured": {"formation energy": -0.001}, "volume_above_measured_percent": 2.2, "magnetic_order": "ferromagnetic", "notes_on_the_results": {"notes": ["Its formation energy is from hcp Sc (space group P6_3/mmc, ferromagnetic in BEEF-vdW, unlike the real metal) and ferromagnetic hcp Co (space group P6_3/mmc)."]}}, {"method": "optB86b-vdW", "program": "VASP 6.6.1", "values": {"formation energy": -0.378}, "minus_measured": {"formation energy": -0.041}, "volume_above_measured_percent": -2.9, "magnetic_order": "ferromagnetic"}, {"method": "optB88-vdW", "program": "VASP 6.6.1", "values": {"formation energy": -0.402}, "minus_measured": {"formation energy": -0.065}, "volume_above_measured_percent": -1.7, "magnetic_order": "ferromagnetic, undecided"}, {"method": "PBE+D3", "program": "our DFT code", "values": {"formation energy": -0.388}, "minus_measured": {"formation energy": -0.051}, "volume_above_measured_percent": -3.6, "magnetic_order": "ferromagnetic", "vCPU_hours": 0.24, "longest_run": "Our DFT code, PBE+D3 single point (12 atoms, 500 k-points, spin-polarised): 47 s on 4 vCPUs (Intel Xeon)"}, {"method": "rev-vdW-DF2", "program": "VASP 6.6.1", "values": {"formation energy": -0.382}, "minus_measured": {"formation energy": -0.045}, "volume_above_measured_percent": -2.7, "magnetic_order": "ferromagnetic, undecided"}, {"method": "revPBE+D3", "program": "our DFT code", "values": {"formation energy": -0.397}, "minus_measured": {"formation energy": -0.06}, "volume_above_measured_percent": -4.7, "magnetic_order": "ferromagnetic", "vCPU_hours": 0.35, "longest_run": "Our DFT code, revPBE+D3 single point (12 atoms, 216 k-points, spin-polarised, light settings): 28 s on 4 vCPUs (AMD EPYC)"}, {"method": "rVV10", "program": "VASP 6.6.1", "values": {"formation energy": -0.369}, "minus_measured": {"formation energy": -0.032}, "volume_above_measured_percent": 0.9, "magnetic_order": "ferromagnetic"}, {"method": "vdW-DF-cx", "program": "VASP 6.6.1", "values": {"formation energy": -0.372}, "minus_measured": {"formation energy": -0.035}, "volume_above_measured_percent": -4.2, "magnetic_order": "ferromagnetic, undecided"}, {"method": "vdW-DF2", "program": "VASP 6.6.1", "values": {"formation energy": -0.403}, "minus_measured": {"formation energy": -0.066}, "volume_above_measured_percent": 5.8, "magnetic_order": "ferromagnetic"}, {"method": "BEEF-vdW, with its ensemble's spread", "program": "VASP 6.6.1", "relaxed_again_from": "r²SCAN", "magnetic_order_of_its_ground_state": "ferromagnetic", "uncertainty_of_the_calculation": {"formation energy": 0.07}, "values": {"formation energy": -0.338}, "minus_measured": {"formation energy": -0.001}}], "meta-GGAs": [{"method": "LAK", "program": "VASP 6.6.1", "values": {"formation energy": -0.184}, "minus_measured": {"formation energy": 0.153}, "volume_above_measured_percent": 7.6, "magnetic_order": "ferromagnetic", "notes_on_the_results": {"notes": ["Its formation energy is from hcp Sc (space group P6_3/mmc, ferromagnetic in LAK, unlike the real metal) and ferromagnetic fcc Co (space group Fm-3m; LAK puts this form 66 meV per atom lower than hcp Co)."]}}, {"method": "MS2", "program": "VASP 6.6.1", "notes": ["In our tests on magnetic metals, MS2's runs in VASP on one structure settled in states up to 0.17 eV per atom apart."], "values": {"formation energy": -0.296}, "minus_measured": {"formation energy": 0.041}, "volume_above_measured_percent": -1.4, "magnetic_order": "ferromagnetic", "notes_on_the_results": {"notes": ["Its formation energy is from hcp Sc (space group P6_3/mmc, ferromagnetic in MS2, unlike the real metal) and ferromagnetic fcc Co (space group Fm-3m, not its usual form)."]}}, {"method": "revTPSS", "program": "VASP 6.6.1", "notes": ["In our tests this functional took one or more elements, which it isn't run on, to energies that seem too low by over 0.1 eV per atom. A compound could do the same."], "values": {"formation energy": -0.327}, "minus_measured": {"formation energy": 0.01}, "volume_above_measured_percent": -3.5, "magnetic_order": "ferromagnetic"}, {"method": "r²SCAN", "program": "our DFT code", "values": {"formation energy": -0.275, "cohesive energy": 4.77}, "minus_measured": {"formation energy": 0.062, "cohesive energy": 0.17}, "volume_above_measured_percent": 0.3, "magnetic_order": "ferromagnetic", "vCPU_hours": 0.44, "H100_GPU_hours": 0.00093, "longest_run": "Our DFT code, r²SCAN single point (12 atoms, 578 k-points, spin-polarised): 80 s on 4 vCPUs (AMD EPYC)", "notes_on_the_results": {"notes": ["Its formation energy is from hcp Sc (space group P6_3/mmc, ferromagnetic in r²SCAN, unlike the real metal; the moments lower it by about 40 meV per atom) and ferromagnetic fcc Co (space group Fm-3m, lower in r²SCAN than its usual form)."]}}, {"method": "r²SCAN", "program": "VASP 6.6.1", "values": {"formation energy": -0.275, "cohesive energy": 4.75}, "minus_measured": {"formation energy": 0.062, "cohesive energy": 0.15}, "volume_above_measured_percent": -0.1, "magnetic_order": "ferromagnetic", "notes_on_the_results": {"notes": ["Its formation energy is from hcp Sc (space group P6_3/mmc, ferromagnetic in r²SCAN, unlike the real metal; the moments lower it by about 40 meV per atom) and ferromagnetic fcc Co (space group Fm-3m, lower in r²SCAN than its usual form)."]}}, {"method": "r²SCAN", "program": "ABINIT 10.8.3", "values": {"formation energy": -0.276}, "minus_measured": {"formation energy": 0.061}, "volume_above_measured_percent": 0.6, "magnetic_order": "ferromagnetic", "notes_on_the_results": {"notes": ["Its formation energy is from hcp Sc (space group P6_3/mmc, ferromagnetic in r²SCAN, unlike the real metal; the moments lower it by about 40 meV per atom) and ferromagnetic fcc Co (space group Fm-3m, lower in r²SCAN than its usual form)."]}}, {"method": "r²SCAN+D3", "program": "our DFT code", "values": {"formation energy": -0.292}, "minus_measured": {"formation energy": 0.045}, "volume_above_measured_percent": -1.5, "magnetic_order": "ferromagnetic", "vCPU_hours": 0.32, "longest_run": "Our DFT code, r²SCAN+D3 single point (12 atoms, 256 k-points, spin-polarised, light settings): 27 s on 4 vCPUs (Intel Xeon)", "notes_on_the_results": {"notes": ["Its formation energy is from hcp Sc (space group P6_3/mmc, ferromagnetic in r²SCAN+D3, unlike the real metal; the moments lower it by about 40 meV per atom) and ferromagnetic fcc Co (space group Fm-3m; r²SCAN+D3 puts this form 24 meV per atom lower than hcp Co)."]}}, {"method": "r²SCAN+D4", "program": "our DFT code", "values": {"formation energy": -0.277}, "minus_measured": {"formation energy": 0.06}, "volume_above_measured_percent": -0.7, "magnetic_order": "ferromagnetic", "vCPU_hours": 0.54, "longest_run": "Our DFT code, r²SCAN+D4 single point (12 atoms, 578 k-points, spin-polarised): 41 s on 16 vCPUs (AMD EPYC)", "notes_on_the_results": {"notes": ["Its formation energy is from hcp Sc (space group P6_3/mmc, ferromagnetic in r²SCAN+D4, unlike the real metal; the moments lower it by about 40 meV per atom) and ferromagnetic fcc Co (space group Fm-3m; r²SCAN+D4 puts this form 26 meV per atom lower than hcp Co)."]}}, {"method": "r²SCAN+rVV10", "program": "our DFT code", "values": {"formation energy": -0.274, "cohesive energy": 5.01}, "minus_measured": {"formation energy": 0.063, "cohesive energy": 0.41}, "volume_above_measured_percent": -0.8, "magnetic_order": "ferromagnetic", "vCPU_hours": 0.57, "longest_run": "Our DFT code, r²SCAN+rVV10 relaxation (12 atoms, 256 k-points, spin-polarised, 7 steps): 35 s on 16 vCPUs (AMD EPYC)", "notes_on_the_results": {"notes": ["Its formation energy is from hcp Sc (space group P6_3/mmc, ferromagnetic in r²SCAN+rVV10, unlike the real metal; the moments lower it by about 40 meV per atom) and ferromagnetic fcc Co (space group Fm-3m, lower in r²SCAN+rVV10 than its usual form)."]}}], "hybrid functionals": [{"method": "B3LYP", "program": "our DFT code", "values": {"formation energy": -0.265}, "minus_measured": {"formation energy": 0.072}, "volume_above_measured_percent": 10.5, "magnetic_order": "antiferromagnetic", "vCPU_hours": 28, "H100_GPU_hours": 0.00093, "longest_run": "Our DFT code, B3LYP relaxation (12 atoms, 108 k-points, spin-polarised, 7 steps): 42 min on 16 vCPUs (Intel Xeon)", "notes_on_the_results": {"notes": ["Its formation energy is from hcp Sc (space group P6_3/mmc, ferromagnetic in the lowest state that our search found in B3LYP, unlike the real metal) and ferromagnetic fcc Co (space group Fm-3m; B3LYP puts this form 191 meV per atom lower than hcp Co)."]}}, {"method": "HSE06", "program": "our DFT code", "values": {"formation energy": -0.21}, "minus_measured": {"formation energy": 0.127}, "volume_above_measured_percent": 10.3, "magnetic_order": "antiferromagnetic", "vCPU_hours": 19, "H100_GPU_hours": 0.00093, "longest_run": "Our DFT code, HSE06 relaxation (12 atoms, 108 k-points, spin-polarised, 7 steps): 28 min on 16 vCPUs (Intel Xeon)", "notes_on_the_results": {"notes": ["Its formation energy is from hcp Sc (space group P6_3/mmc, ferromagnetic in the lowest state that our search found in HSE06, unlike the real metal; the moments lower it by about 60 meV per atom) and ferromagnetic fcc Co (space group Fm-3m; HSE06 puts this form 146 meV per atom lower than hcp Co)."]}}, {"method": "HSE06+D3", "program": "our DFT code", "values": {"formation energy": -0.229}, "minus_measured": {"formation energy": 0.108}, "volume_above_measured_percent": 3.3, "magnetic_order": "antiferromagnetic", "vCPU_hours": 18, "longest_run": "Our DFT code, HSE06+D3 relaxation (12 atoms, 108 k-points, spin-polarised, 9 steps): 44 min on 16 vCPUs (Intel Xeon)", "notes_on_the_results": {"notes": ["Its formation energy is from hcp Sc (space group P6_3/mmc, ferromagnetic in the lowest state that our search found in HSE06+D3, unlike the real metal; the moments lower it by about 60 meV per atom) and ferromagnetic fcc Co (space group Fm-3m; HSE06+D3 puts this form 180 meV per atom lower than hcp Co)."]}}, {"method": "HSEsol", "program": "our DFT code", "values": {"formation energy": -0.203}, "minus_measured": {"formation energy": 0.134}, "volume_above_measured_percent": 4.2, "magnetic_order": "antiferromagnetic", "vCPU_hours": 19, "H100_GPU_hours": 0.00093, "longest_run": "Our DFT code, HSEsol relaxation (12 atoms, 108 k-points, spin-polarised, 7 steps): 45 min on 16 vCPUs (Intel Xeon)", "notes_on_the_results": {"notes": ["Its formation energy is from hcp Sc (space group P6_3/mmc, ferromagnetic in the lowest state that our search found in HSEsol, unlike the real metal) and ferromagnetic fcc Co (space group Fm-3m; HSEsol puts this form 172 meV per atom lower than hcp Co)."]}}, {"method": "PBE0", "program": "our DFT code", "values": {"formation energy": -0.207}, "minus_measured": {"formation energy": 0.13}, "volume_above_measured_percent": 9.7, "magnetic_order": "ferrimagnetic", "vCPU_hours": 32, "H100_GPU_hours": 0.00093, "longest_run": "Our DFT code, PBE0 relaxation (12 atoms, 108 k-points, spin-polarised, 7 steps): 42 min on 16 vCPUs (Intel Xeon)", "notes_on_the_results": {"notes": ["Its formation energy is from hcp Sc (space group P6_3/mmc, ferromagnetic in the lowest state that our search found in PBE0, unlike the real metal) and ferromagnetic fcc Co (space group Fm-3m; PBE0 puts this form 130 meV per atom lower than hcp Co)."]}}, {"method": "r²SCAN0", "program": "our DFT code", "values": {"formation energy": -0.259}, "minus_measured": {"formation energy": 0.078}, "volume_above_measured_percent": 13.0, "magnetic_order": "antiferromagnetic", "vCPU_hours": 27, "H100_GPU_hours": 0.00093, "longest_run": "Our DFT code, r²SCAN0 relaxation (12 atoms, 108 k-points, spin-polarised, 9 steps): 36 min on 16 vCPUs (Intel Xeon)", "notes_on_the_results": {"notes": ["Its formation energy is from hcp Sc (space group P6_3/mmc, ferromagnetic in the lowest state that our search found in r²SCAN0, unlike the real metal) and hcp Co (space group P6_3/mmc, antiferromagnetic in the lowest state that our search found in r²SCAN0, unlike the real metal)."]}}, {"method": "r²SCANh", "program": "our DFT code", "values": {"formation energy": -0.194}, "minus_measured": {"formation energy": 0.143}, "volume_above_measured_percent": 5.4, "magnetic_order": "antiferromagnetic, undecided", "vCPU_hours": 13, "H100_GPU_hours": 0.00093, "longest_run": "Our DFT code, r²SCANh relaxation (12 atoms, 108 k-points, spin-polarised, 7 steps): 32 min on 16 vCPUs (AMD EPYC)", "notes_on_the_results": {"notes": ["Its formation energy is from hcp Sc (space group P6_3/mmc, ferromagnetic in the lowest state that our search found in r²SCANh, unlike the real metal; the moments lower it by about 75 meV per atom) and ferromagnetic fcc Co (space group Fm-3m; r²SCANh puts this form 136 meV per atom lower than hcp Co)."]}}], "the RPA": [{"method": "RPA", "program": "VASP 6.6.1", "structure_from": "r²SCAN", "magnetic_order_of_its_ground_state": "ferromagnetic", "qualified_as": {"formation energy": "from ferromagnetic hcp Co"}, "uncertainty_of_the_calculation": {"formation energy": 0.06, "cohesive energy": 0.42}, "notes": ["In our two tests on magnetic alloys the RPA was no surer than r²SCAN: both came within 0.02 eV per atom of CoPt's measured formation enthalpy, and bound FePt about 0.1 too strongly.", "The RPA's orbitals, r²SCAN's and not PBEsol's, were chosen here partly because they matched measured energies and volumes slightly better, in tests that may have included this crystal."], "values": {"formation energy": -0.29, "cohesive energy": 4.42}, "minus_measured": {"formation energy": 0.05, "cohesive energy": -0.18}}]}, "without_a_value": [{"methods": ["vdW-DF3-opt2 in VASP"], "why": "It gave no result. The structure did not settle into a minimum."}, {"methods": ["PBE+U in our DFT code"], "why": "Our set-up doesn't run it: PBE+U's Hubbard U and elements' energies were fitted to oxides, and don't hold in an alloy."}, {"methods": ["SCAN in VASP"], "why": "Our set-up doesn't run it."}, {"methods": ["r²SCAN-L in VASP"], "why": "Our set-up doesn't run it."}, {"methods": ["OFR2 in VASP"], "why": "Our set-up doesn't run it."}, {"methods": ["AFQMC on cohesion, on r²SCAN in our DFT code"], "why": "Our set-up doesn't run it: As it's set up here, AFQMC walks closed shells at one k-point, so it takes only an insulator without moments, and this crystal isn't one."}, {"methods": ["diffusion Monte Carlo on cohesion, on r²SCAN in our DFT code"], "why": "Our set-up doesn't run it: As it's set up here, diffusion Monte Carlo takes only an insulator without moments, and this crystal isn't one."}], "notes_on_the_results": {"notes_on_several_methods": [{"methods": ["B3LYP", "HSE06", "HSE06+D3", "HSEsol", "PBE0", "r²SCAN0", "r²SCANh"], "note": "Its relaxed structure has space group R3m."}]}}